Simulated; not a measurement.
{"formula": "PdS2", "space_group": "Pbca", "property": "cell", "units": {"volume": "Å³ per atom", "a": "Å", "b": "Å", "c": "Å"}, "notes": ["The measured volume is a single paper's, mostly at room temperature, and other papers' can differ from it by 1 or 2%.", "A calculated cell leaves out zero-point and thermal expansion, unless its method names them.", "The starting structure is a measured one from the Crystallography Open Database, with 12 atoms in the primitive cell.", "A method without structure_from relaxed the crystal itself. Its time sums all of its runs on this crystal, with any search of magnetic orders. A method with structure_from starts from that ground state, whose runs its time leaves out, and so does one with relaxed_again_from, which then relaxes the crystal by its own method. Runs on elements and free atoms, which many crystals share, are mostly left out too. Machines differ, so like runs' times can differ severalfold. K-points are counted before symmetry."], "caution": "Some of these results are doubtful; see the notes after them.", "measured": [{"quantity": "volume", "value": 18.99, "conditions": "at an unlisted temperature", "source": "Grønvold and Røst, Acta Crystallographica 10, 329, 1957; COD 2310589"}, {"quantity": "a", "value": 5.46, "conditions": "at an unlisted temperature", "source": "Grønvold and Røst, Acta Crystallographica 10, 329, 1957; COD 2310589"}, {"quantity": "b", "value": 5.541, "conditions": "at an unlisted temperature", "source": "Grønvold and Røst, Acta Crystallographica 10, 329, 1957; COD 2310589"}, {"quantity": "c", "value": 7.531, "conditions": "at an unlisted temperature", "source": "Grønvold and Røst, Acta Crystallographica 10, 329, 1957; COD 2310589"}], "calculated": {"learned potentials": [{"method": "MACE-MPA-0 (a learned potential that was trained on PBE), at its own relaxed structure and not DFT's", "program": "UPET 0.3.1; MACE 0.3.16; ASE 3.30", "calculation": "a look by learned potentials", "notes": ["If its parts are held together only weakly, the volume can be far off, since the energy then changes little with the gaps between them and no potential has dispersion."], "values": {"volume": 22.66}, "minus_measured": {"volume": 3.67}, "vCPU_hours": 0.4, "longest_run": "The learned potentials MACE-MPA-0, PET-MAD, PET-OMat and PET-OMATPES, relaxation in each (32 atoms): 1.9 min on 4 vCPUs (AMD EPYC)", "time_is_shared_with": ["PET-MAD", "PET-OMATPES"]}, {"method": "PET-MAD (a learned potential that was trained on r²SCAN), at its own relaxed structure and not DFT's", "program": "UPET 0.3.1; MACE 0.3.16; ASE 3.30", "calculation": "a look by learned potentials", "notes": ["If its parts are held together only weakly, the volume can be far off, since the energy then changes little with the gaps between them and no potential has dispersion."], "values": {"volume": 20.16}, "minus_measured": {"volume": 1.17}, "vCPU_hours": 0.4, "longest_run": "The learned potentials MACE-MPA-0, PET-MAD, PET-OMat and PET-OMATPES, relaxation in each (32 atoms): 1.9 min on 4 vCPUs (AMD EPYC)", "time_is_shared_with": ["PET-OMATPES", "MACE-MPA-0"]}, {"method": "PET-OMATPES (a learned potential that was trained on r²SCAN), at its own relaxed structure and not DFT's", "program": "UPET 0.3.1; MACE 0.3.16; ASE 3.30", "calculation": "a look by learned potentials", "notes": ["If its parts are held together only weakly, the volume can be far off, since the energy then changes little with the gaps between them and no potential has dispersion."], "values": {"volume": 20.06}, "minus_measured": {"volume": 1.07}, "vCPU_hours": 0.4, "longest_run": "The learned potentials MACE-MPA-0, PET-MAD, PET-OMat and PET-OMATPES, relaxation in each (32 atoms): 1.9 min on 4 vCPUs (AMD EPYC)", "time_is_shared_with": ["PET-MAD", "MACE-MPA-0"]}], "the local density approximation": [{"method": "LDA", "program": "our DFT code", "values": {"volume": 17.6, "a": 5.456, "b": 5.519, "c": 7.012}, "minus_measured": {"volume": -1.39, "a": -0.004, "b": -0.022, "c": -0.519}, "volume_above_measured_percent": -7.3, "vCPU_hours": 0.34, "longest_run": "Our DFT code, LDA relaxation (12 atoms, 90 k-points, 8 steps): 32 s on 4 vCPUs (AMD EPYC)"}], "GGAs": [{"method": "AM05", "program": "VASP 6.6.1", "values": {"volume": 20.76, "a": 5.425, "b": 5.517, "c": 8.325}, "minus_measured": {"volume": 1.77, "a": -0.035, "b": -0.024, "c": 0.794}, "volume_above_measured_percent": 9.3}, {"method": "BLYP", "program": "our DFT code", "caution": "Some of these results are doubtful; see the notes after them.", "values": {"volume": 42.05}, "minus_measured": {"volume": 23.06}, "volume_above_measured_percent": 121.5, "vCPU_hours": 0.37, "longest_run": "Our DFT code, BLYP relaxation, unconverged (12 atoms, 72 k-points, 30 steps): 3.1 min on 4 vCPUs (AMD EPYC)"}, {"method": "PBE", "program": "VASP 6.6.1", "values": {"volume": 22.52, "a": 5.49, "b": 5.584, "c": 8.813}, "minus_measured": {"volume": 3.53, "a": 0.03, "b": 0.043, "c": 1.282}, "volume_above_measured_percent": 18.6}, {"method": "PBE", "program": "our DFT code", "values": {"volume": 22.51, "a": 5.492, "b": 5.585, "c": 8.806}, "minus_measured": {"volume": 3.52, "a": 0.032, "b": 0.044, "c": 1.275}, "volume_above_measured_percent": 18.5, "vCPU_hours": 0.15, "longest_run": "Our DFT code, PBE relaxation (12 atoms, 72 k-points, 13 steps): 62 s on 4 vCPUs (AMD EPYC)"}, {"method": "PBEsol", "program": "our DFT code", "values": {"volume": 18.87, "a": 5.449, "b": 5.529, "c": 7.513}, "minus_measured": {"volume": -0.12, "a": -0.011, "b": -0.012, "c": -0.018}, "volume_above_measured_percent": -0.6, "vCPU_hours": 0.24, "longest_run": "Our DFT code, PBEsol relaxation (12 atoms, 72 k-points, 11 steps): 51 s on 4 vCPUs (AMD EPYC)"}, {"method": "PBEsol", "program": "VASP 6.6.1", "values": {"volume": 18.9, "a": 5.449, "b": 5.529, "c": 7.528}, "minus_measured": {"volume": -0.09, "a": -0.011, "b": -0.012, "c": -0.003}, "volume_above_measured_percent": -0.5}, {"method": "revPBE", "program": "our DFT code", "caution": "Some of these results are doubtful; see the notes after them.", "values": {"volume": 34.76}, "minus_measured": {"volume": 15.77}, "volume_above_measured_percent": 83.1, "vCPU_hours": 0.35, "longest_run": "Our DFT code, revPBE relaxation (12 atoms, 72 k-points, 29 steps): 3.2 min on 4 vCPUs (AMD EPYC)"}, {"method": "RPBE", "program": "our DFT code", "caution": "Some of these results are doubtful; see the notes after them.", "values": {"volume": 30.81}, "minus_measured": {"volume": 11.82}, "volume_above_measured_percent": 62.3, "vCPU_hours": 0.25, "longest_run": "Our DFT code, RPBE relaxation (12 atoms, 72 k-points, 24 steps): 2.5 min on 4 vCPUs (AMD EPYC)"}], "GGAs with dispersion forces": [{"method": "BEEF-vdW", "program": "VASP 6.6.1", "values": {"volume": 21.45, "a": 5.536, "b": 5.627, "c": 8.262}, "minus_measured": {"volume": 2.46, "a": 0.076, "b": 0.086, "c": 0.731}, "volume_above_measured_percent": 13.0}, {"method": "optB86b-vdW", "program": "VASP 6.6.1", "values": {"volume": 19.1, "a": 5.499, "b": 5.581, "c": 7.467}, "minus_measured": {"volume": 0.11, "a": 0.039, "b": 0.04, "c": -0.064}, "volume_above_measured_percent": 0.6}, {"method": "optB88-vdW", "program": "VASP 6.6.1", "values": {"volume": 19.7, "a": 5.531, "b": 5.615, "c": 7.612}, "minus_measured": {"volume": 0.71, "a": 0.071, "b": 0.074, "c": 0.081}, "volume_above_measured_percent": 3.8}, {"method": "PBE+D3", "program": "our DFT code", "values": {"volume": 18.23, "a": 5.52, "b": 5.584, "c": 7.097}, "minus_measured": {"volume": -0.76, "a": 0.06, "b": 0.043, "c": -0.434}, "volume_above_measured_percent": -4.0, "vCPU_hours": 0.37, "longest_run": "Our DFT code, PBE+D3 relaxation (12 atoms, 72 k-points, 13 steps): 59 s on 4 vCPUs (AMD EPYC)"}, {"method": "rev-vdW-DF2", "program": "VASP 6.6.1", "values": {"volume": 19.18, "a": 5.504, "b": 5.586, "c": 7.486}, "minus_measured": {"volume": 0.19, "a": 0.044, "b": 0.045, "c": -0.045}, "volume_above_measured_percent": 1.0}, {"method": "revPBE+D3", "program": "our DFT code", "values": {"volume": 17.01, "a": 5.604, "b": 5.637, "c": 6.46}, "minus_measured": {"volume": -1.98, "a": 0.144, "b": 0.096, "c": -1.071}, "volume_above_measured_percent": -10.4, "vCPU_hours": 0.37, "longest_run": "Our DFT code, revPBE+D3 relaxation (12 atoms, 72 k-points, 13 steps): 59 s on 4 vCPUs (AMD EPYC)"}, {"method": "rVV10", "program": "VASP 6.6.1", "values": {"volume": 19.84, "a": 5.586, "b": 5.662, "c": 7.528}, "minus_measured": {"volume": 0.85, "a": 0.126, "b": 0.121, "c": -0.003}, "volume_above_measured_percent": 4.5}, {"method": "vdW-DF-cx", "program": "VASP 6.6.1", "values": {"volume": 18.53, "a": 5.484, "b": 5.562, "c": 7.287}, "minus_measured": {"volume": -0.46, "a": 0.024, "b": 0.021, "c": -0.244}, "volume_above_measured_percent": -2.4}, {"method": "vdW-DF2", "program": "VASP 6.6.1", "values": {"volume": 22.23, "a": 5.681, "b": 5.766, "c": 8.144}, "minus_measured": {"volume": 3.24, "a": 0.221, "b": 0.225, "c": 0.613}, "volume_above_measured_percent": 17.1}, {"method": "vdW-DF3-opt2", "program": "VASP 6.6.1", "values": {"volume": 18.94, "a": 5.502, "b": 5.582, "c": 7.4}, "minus_measured": {"volume": -0.05, "a": 0.042, "b": 0.041, "c": -0.131}, "volume_above_measured_percent": -0.2}], "meta-GGAs": [{"method": "LAK", "program": "VASP 6.6.1", "values": {"volume": 21.34, "a": 5.569, "b": 5.651, "c": 8.136}, "minus_measured": {"volume": 2.35, "a": 0.109, "b": 0.11, "c": 0.605}, "volume_above_measured_percent": 12.4}, {"method": "MS2", "program": "VASP 6.6.1", "values": {"volume": 20.49, "a": 5.445, "b": 5.54, "c": 8.153}, "minus_measured": {"volume": 1.5, "a": -0.015, "b": -0.001, "c": 0.622}, "volume_above_measured_percent": 7.9}, {"method": "OFR2", "program": "VASP 6.6.1", "values": {"volume": 19.41, "a": 5.457, "b": 5.547, "c": 7.696}, "minus_measured": {"volume": 0.42, "a": -0.003, "b": 0.006, "c": 0.165}, "volume_above_measured_percent": 2.2}, {"method": "revTPSS", "program": "VASP 6.6.1", "values": {"volume": 19.73, "a": 5.456, "b": 5.554, "c": 7.814}, "minus_measured": {"volume": 0.74, "a": -0.004, "b": 0.013, "c": 0.283}, "volume_above_measured_percent": 3.9}, {"method": "r²SCAN", "program": "our DFT code", "values": {"volume": 20.06, "a": 5.48, "b": 5.568, "c": 7.89}, "minus_measured": {"volume": 1.07, "a": 0.02, "b": 0.027, "c": 0.359}, "volume_above_measured_percent": 5.7, "vCPU_hours": 0.22, "longest_run": "Our DFT code, r²SCAN relaxation (12 atoms, 72 k-points, 9 steps): 71 s on 4 vCPUs (AMD EPYC)"}, {"method": "r²SCAN", "program": "VASP 6.6.1", "values": {"volume": 20.06, "a": 5.477, "b": 5.566, "c": 7.895}, "minus_measured": {"volume": 1.07, "a": 0.017, "b": 0.025, "c": 0.364}, "volume_above_measured_percent": 5.6}, {"method": "r²SCAN", "program": "ABINIT 10.8.3", "values": {"volume": 20.14, "a": 5.487, "b": 5.576, "c": 7.901}, "minus_measured": {"volume": 1.15, "a": 0.027, "b": 0.035, "c": 0.37}, "volume_above_measured_percent": 6.1}, {"method": "r²SCAN+D3", "program": "our DFT code", "values": {"volume": 19.03, "a": 5.474, "b": 5.556, "c": 7.51}, "minus_measured": {"volume": 0.04, "a": 0.014, "b": 0.015, "c": -0.021}, "volume_above_measured_percent": 0.2, "vCPU_hours": 0.22, "longest_run": "Our DFT code, r²SCAN+D3 relaxation (12 atoms, 72 k-points, 9 steps): 66 s on 4 vCPUs (AMD EPYC)"}, {"method": "r²SCAN+D4", "program": "our DFT code", "values": {"volume": 19.36, "a": 5.477, "b": 5.56, "c": 7.629}, "minus_measured": {"volume": 0.37, "a": 0.017, "b": 0.019, "c": 0.098}, "volume_above_measured_percent": 2.0, "vCPU_hours": 0.24, "longest_run": "Our DFT code, r²SCAN+D4 relaxation (12 atoms, 72 k-points, 11 steps): 83 s on 4 vCPUs (AMD EPYC)"}, {"method": "r²SCAN+rVV10", "program": "our DFT code", "values": {"volume": 19.08, "a": 5.479, "b": 5.562, "c": 7.512}, "minus_measured": {"volume": 0.09, "a": 0.019, "b": 0.021, "c": -0.019}, "volume_above_measured_percent": 0.5, "vCPU_hours": 0.34, "longest_run": "Our DFT code, r²SCAN+rVV10 single point (12 atoms, 36 k-points, spin-polarised): 34 s on 4 vCPUs (Intel Xeon)"}, {"method": "r²SCAN-L", "program": "VASP 6.6.1", "values": {"volume": 20.34, "a": 5.496, "b": 5.589, "c": 7.946}, "minus_measured": {"volume": 1.35, "a": 0.036, "b": 0.048, "c": 0.415}, "volume_above_measured_percent": 7.1}, {"method": "SCAN", "program": "VASP 6.6.1", "values": {"volume": 19.93, "a": 5.461, "b": 5.549, "c": 7.892}, "minus_measured": {"volume": 0.94, "a": 0.001, "b": 0.008, "c": 0.361}, "volume_above_measured_percent": 5.0}], "hybrid functionals": [{"method": "B3LYP", "program": "our DFT code", "caution": "Some of these results are doubtful; see the notes after them.", "values": {"volume": 40.56}, "minus_measured": {"volume": 21.57}, "volume_above_measured_percent": 113.6, "vCPU_hours": 10, "longest_run": "Our DFT code, B3LYP relaxation, unconverged (12 atoms, 32 k-points, 40 steps): 25 min on 16 vCPUs (AMD EPYC)"}, {"method": "HSE06", "program": "our DFT code", "values": {"volume": 22.09, "a": 5.436, "b": 5.528, "c": 8.822}, "minus_measured": {"volume": 3.1, "a": -0.024, "b": -0.013, "c": 1.291}, "volume_above_measured_percent": 16.3, "vCPU_hours": 2.9, "longest_run": "Our DFT code, HSE06 relaxation (12 atoms, 32 k-points, 7 steps): 2.6 min on 16 vCPUs (AMD EPYC)"}, {"method": "HSE06", "program": "VASP 6.6.1", "values": {"volume": 22.09, "a": 5.441, "b": 5.529, "c": 8.81}, "minus_measured": {"volume": 3.1, "a": -0.019, "b": -0.012, "c": 1.279}, "volume_above_measured_percent": 16.3}, {"method": "HSE06+D3", "program": "our DFT code", "values": {"volume": 18.36, "a": 5.42, "b": 5.497, "c": 7.392}, "minus_measured": {"volume": -0.63, "a": -0.04, "b": -0.044, "c": -0.139}, "volume_above_measured_percent": -3.3, "vCPU_hours": 2.8, "longest_run": "Our DFT code, HSE06+D3 relaxation (12 atoms, 32 k-points, 7 steps): 2.2 min on 16 vCPUs (AMD EPYC)"}, {"method": "HSEsol", "program": "our DFT code", "values": {"volume": 19.52, "a": 5.408, "b": 5.492, "c": 7.887}, "minus_measured": {"volume": 0.53, "a": -0.052, "b": -0.049, "c": 0.356}, "volume_above_measured_percent": 2.8, "vCPU_hours": 2.6, "longest_run": "Our DFT code, HSEsol relaxation (12 atoms, 32 k-points, 7 steps): 4.0 min on 16 vCPUs (AMD EPYC)"}, {"method": "PBE0", "program": "our DFT code", "values": {"volume": 21.88, "a": 5.435, "b": 5.527, "c": 8.741}, "minus_measured": {"volume": 2.89, "a": -0.025, "b": -0.014, "c": 1.21}, "volume_above_measured_percent": 15.3, "vCPU_hours": 3.6, "longest_run": "Our DFT code, PBE0 relaxation (12 atoms, 32 k-points, 7 steps): 3.9 min on 16 vCPUs (Intel Xeon)"}, {"method": "r²SCAN0", "program": "our DFT code", "values": {"volume": 20.28, "a": 5.434, "b": 5.522, "c": 8.11}, "minus_measured": {"volume": 1.29, "a": -0.026, "b": -0.019, "c": 0.579}, "volume_above_measured_percent": 6.8, "vCPU_hours": 2.8, "longest_run": "Our DFT code, r²SCAN0 relaxation (12 atoms, 32 k-points, 6 steps): 2.7 min on 16 vCPUs (AMD EPYC)"}, {"method": "r²SCANh", "program": "our DFT code", "values": {"volume": 20.19, "a": 5.457, "b": 5.547, "c": 8.005}, "minus_measured": {"volume": 1.2, "a": -0.003, "b": 0.006, "c": 0.474}, "volume_above_measured_percent": 6.3, "vCPU_hours": 2.3, "longest_run": "Our DFT code, r²SCANh relaxation (12 atoms, 32 k-points, 6 steps): 2.1 min on 16 vCPUs (AMD EPYC)"}]}, "notes_on_the_results": {"notes_on_several_methods": [{"methods": ["BLYP", "revPBE", "RPBE", "B3LYP"], "note": "Its relaxation moved far from the starting structure, so its bonding may differ from the real crystal's."}, {"methods": ["BLYP", "revPBE", "RPBE", "B3LYP"], "note": "Its layers, chains or molecules are all but unbound in this functional, so its volume probably depends on where the relaxation stopped."}]}}